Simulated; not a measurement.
{"formula": "PbF2", "space_group": "Fm-3m", "property": "permittivity and refractive index", "units": {}, "notes": ["An index that is measured with visible or near-infrared light lies above its long-wavelength limit, and the more so the nearer the light is to the gap.", "The starting structure is a measured one from the Crystallography Open Database, with 3 atoms in the primitive cell.", "A method without structure_from relaxed the crystal itself. Its time sums all of its runs on this crystal, with any search of magnetic orders. A method with structure_from starts from that ground state, whose runs its time leaves out, and so does one with relaxed_again_from, which then relaxes the crystal by its own method. Runs on elements and free atoms, which many crystals share, are mostly left out too. Machines differ, so like runs' times can differ severalfold. K-points are counted before symmetry."], "measured": [{"quantity": "refractive index", "value": 1.761, "conditions": "for light of 632.8 nm, on a single crystal", "source": "quoted by Buchinskaya et al., Crystallography Reports, 2025"}], "calculated": {"the local density approximation": [{"method": "LDA, of the electrons alone, at long wavelengths", "program": "our DFT code", "structure_from": "LDA", "calculation": "the dielectric response", "qualified_as": {"refractive index": "not at the measured wavelength"}, "values": {"refractive index": 1.86}, "vCPU_hours": 0.02, "longest_run": "Our DFT code, LDA DFPT Γ-point phonons, permittivity and Born charges with their ground state (3 atoms, 6×6×6 k-mesh, 6×6×6 k-mesh for the field's response in a reduced basis): 18 s on 4 vCPUs (Intel Xeon)"}], "GGAs": [{"method": "BLYP, of the electrons alone, at long wavelengths", "program": "our DFT code", "structure_from": "BLYP", "calculation": "the dielectric response", "qualified_as": {"refractive index": "not at the measured wavelength"}, "values": {"refractive index": 1.79}, "vCPU_hours": 0.021, "longest_run": "Our DFT code, BLYP DFPT Γ-point phonons, permittivity and Born charges with their ground state (3 atoms, 6×6×6 k-mesh): 19 s on 4 vCPUs (Intel Xeon)"}, {"method": "PBE, of the electrons alone, at long wavelengths", "program": "our DFT code", "structure_from": "PBE", "calculation": "the dielectric response", "qualified_as": {"refractive index": "not at the measured wavelength"}, "values": {"refractive index": 1.81}, "vCPU_hours": 0.043, "longest_run": "Our DFT code, PBE DFPT Γ-point phonons, permittivity and Born charges with their ground state (3 atoms, 6×6×6 k-mesh): 39 s on 4 vCPUs (Intel Xeon)"}, {"method": "PBEsol, of the electrons alone, at long wavelengths", "program": "our DFT code", "structure_from": "PBEsol", "calculation": "the dielectric response", "qualified_as": {"refractive index": "not at the measured wavelength"}, "values": {"refractive index": 1.85}, "vCPU_hours": 0.0056, "longest_run": "Our DFT code, PBEsol DFPT Γ-point phonons, permittivity and Born charges with their ground state (3 atoms, 6×6×6 k-mesh): 5 s on 4 vCPUs (Intel Xeon)"}, {"method": "PBEsol, on the structure from r²SCAN, of the electrons alone, at long wavelengths", "program": "our DFT code", "structure_from": "r²SCAN", "calculation": "the electrons' response", "qualified_as": {"refractive index": "not at the measured wavelength"}, "values": {"refractive index": 1.84}, "vCPU_hours": 0.0044, "longest_run": "Our DFT code, PBEsol DFPT permittivity and Born charges with their ground state (3 atoms, 6×6×6 k-mesh): 3 s on 4 vCPUs (Intel Xeon)"}, {"method": "revPBE, of the electrons alone, at long wavelengths", "program": "our DFT code", "structure_from": "revPBE", "calculation": "the dielectric response", "qualified_as": {"refractive index": "not at the measured wavelength"}, "values": {"refractive index": 1.79}, "vCPU_hours": 0.01, "longest_run": "Our DFT code, revPBE DFPT Γ-point phonons, permittivity and Born charges with their ground state (3 atoms, 6×6×6 k-mesh): 9 s on 4 vCPUs (Intel Xeon)"}, {"method": "RPBE, of the electrons alone, at long wavelengths", "program": "our DFT code", "structure_from": "RPBE", "calculation": "the dielectric response", "qualified_as": {"refractive index": "not at the measured wavelength"}, "values": {"refractive index": 1.79}, "vCPU_hours": 0.0089, "longest_run": "Our DFT code, RPBE DFPT Γ-point phonons, permittivity and Born charges with their ground state (3 atoms, 6×6×6 k-mesh): 8 s on 4 vCPUs (Intel Xeon)"}], "GGAs with dispersion forces": [{"method": "PBE+D3, of the electrons alone, at long wavelengths", "program": "our DFT code", "structure_from": "PBE+D3", "calculation": "the dielectric response", "qualified_as": {"refractive index": "not at the measured wavelength"}, "values": {"refractive index": 1.82}, "vCPU_hours": 0.0078, "longest_run": "Our DFT code, PBE+D3 DFPT Γ-point phonons, permittivity and Born charges with their ground state (3 atoms, 6×6×6 k-mesh): 7 s on 4 vCPUs (Intel Xeon)"}, {"method": "revPBE+D3, of the electrons alone, at long wavelengths", "program": "our DFT code", "structure_from": "revPBE+D3", "calculation": "the dielectric response", "qualified_as": {"refractive index": "not at the measured wavelength"}, "values": {"refractive index": 1.8}, "vCPU_hours": 0.0089, "longest_run": "Our DFT code, revPBE+D3 DFPT Γ-point phonons, permittivity and Born charges with their ground state (3 atoms, 6×6×6 k-mesh): 8 s on 4 vCPUs (Intel Xeon)"}], "meta-GGAs": [{"method": "r²SCAN with independent particles and r²SCAN's gap, at 589 nm", "program": "our DFT code", "structure_from": "r²SCAN", "calculation": "an absorption spectrum", "qualified_as": {"refractive index": "not at the measured wavelength"}, "values": {"refractive index": 1.9}, "vCPU_hours": 0.01, "longest_run": "Our DFT code, r²SCAN single point with independent-particle optics (3 atoms, 7×7×7 k-mesh, 12 empty bands): 6 s on 4 vCPUs (Intel Xeon)", "time_is_shared_with": ["r²SCAN with independent particles and r²SCAN's gap, at long wavelengths"]}, {"method": "r²SCAN with independent particles and r²SCAN's gap, at long wavelengths", "program": "our DFT code", "structure_from": "r²SCAN", "calculation": "an absorption spectrum", "qualified_as": {"refractive index": "not at the measured wavelength"}, "values": {"refractive index": 1.86}, "vCPU_hours": 0.01, "longest_run": "Our DFT code, r²SCAN single point with independent-particle optics (3 atoms, 7×7×7 k-mesh, 12 empty bands): 6 s on 4 vCPUs (Intel Xeon)", "time_is_shared_with": ["r²SCAN with independent particles and r²SCAN's gap, at 589 nm"]}, {"method": "r²SCAN with spin–orbit coupling, by independent particles and with the shift to HSE06's gap, at 589 nm", "program": "our DFT code", "structure_from": "r²SCAN", "calculation": "an absorption spectrum with spin–orbit coupling", "qualified_as": {"refractive index": "not at the measured wavelength"}, "values": {"refractive index": 1.87}, "vCPU_hours": 1.4, "longest_run": "Our DFT code, r²SCAN+SOC single point with independent-particle optics (3 atoms, 7×7×7 k-mesh, 42×42×42 k-mesh for the optics, 24 empty bands): 4.2 min on 16 vCPUs (Intel Xeon)", "time_is_shared_with": ["r²SCAN with spin–orbit coupling, by independent particles and with the shift to HSE06's gap, at long wavelengths"]}, {"method": "r²SCAN with spin–orbit coupling, by independent particles and with the shift to HSE06's gap, at long wavelengths", "program": "our DFT code", "structure_from": "r²SCAN", "calculation": "an absorption spectrum with spin–orbit coupling", "qualified_as": {"refractive index": "not at the measured wavelength"}, "values": {"refractive index": 1.83}, "vCPU_hours": 1.4, "longest_run": "Our DFT code, r²SCAN+SOC single point with independent-particle optics (3 atoms, 7×7×7 k-mesh, 42×42×42 k-mesh for the optics, 24 empty bands): 4.2 min on 16 vCPUs (Intel Xeon)", "time_is_shared_with": ["r²SCAN with spin–orbit coupling, by independent particles and with the shift to HSE06's gap, at 589 nm"]}, {"method": "r²SCAN+D3, of the electrons alone, at long wavelengths", "program": "our DFT code", "structure_from": "r²SCAN+D3", "calculation": "the dielectric response", "qualified_as": {"refractive index": "not at the measured wavelength"}, "values": {"refractive index": 1.78}, "vCPU_hours": 0.018, "longest_run": "Our DFT code, r²SCAN+D3 DFPT Γ-point phonons, permittivity and Born charges with their ground state (3 atoms, 6×6×6 k-mesh): 16 s on 4 vCPUs (Intel Xeon)"}, {"method": "r²SCAN, of the electrons alone, at long wavelengths", "program": "our DFT code", "structure_from": "r²SCAN", "calculation": "the dielectric response", "qualified_as": {"refractive index": "not at the measured wavelength"}, "values": {"refractive index": 1.78}, "vCPU_hours": 0.017, "longest_run": "Our DFT code, r²SCAN DFPT Γ-point phonons, permittivity and Born charges with their ground state (3 atoms, 6×6×6 k-mesh): 15 s on 4 vCPUs (Intel Xeon)"}, {"method": "r²SCAN, of the electrons alone, at long wavelengths", "program": "VASP 6.6.1", "structure_from": "r²SCAN", "calculation": "the dielectric response", "qualified_as": {"refractive index": "not at the measured wavelength"}, "notes": ["VASP calculated the response to a field from finite fields, and the vibrations at Γ from displacements in r²SCAN, for the crystal as our DFT code relaxed it."], "values": {"refractive index": 1.78}}, {"method": "r²SCAN, of the electrons alone, at long wavelengths", "program": "our DFT code", "structure_from": "r²SCAN+rVV10", "calculation": "the dielectric response", "qualified_as": {"refractive index": "not at the measured wavelength"}, "values": {"refractive index": 1.79}, "vCPU_hours": 0.026, "longest_run": "Our DFT code, r²SCAN+rVV10 finite-difference Γ-point phonons with their ground state (3 atoms, 6×6×6 k-mesh): 17 s on 4 vCPUs (Intel Xeon)"}, {"method": "r²SCAN, of the electrons alone, at long wavelengths", "program": "our DFT code", "structure_from": "r²SCAN+D4", "calculation": "the dielectric response", "qualified_as": {"refractive index": "not at the measured wavelength"}, "values": {"refractive index": 1.78}, "vCPU_hours": 0.012, "longest_run": "Our DFT code, r²SCAN+D4 finite-difference Γ-point phonons with their ground state (3 atoms, 6×6×6 k-mesh): 6 s on 4 vCPUs (Intel Xeon)"}, {"method": "r²SCAN, on the structure from r²SCAN, of the electrons alone, at long wavelengths", "program": "our DFT code", "structure_from": "r²SCAN", "calculation": "the electrons' response", "qualified_as": {"refractive index": "not at the measured wavelength"}, "values": {"refractive index": 1.78}, "vCPU_hours": 0.0089, "longest_run": "Our DFT code, r²SCAN DFPT permittivity and Born charges with their ground state (3 atoms, 6×6×6 k-mesh): 7 s on 4 vCPUs (Intel Xeon)"}], "hybrid functionals": [{"method": "B3LYP, of the electrons alone, at long wavelengths", "program": "our DFT code", "structure_from": "B3LYP", "calculation": "the dielectric response", "qualified_as": {"refractive index": "not at the measured wavelength"}, "values": {"refractive index": 1.72}, "vCPU_hours": 0.3, "longest_run": "Our DFT code, B3LYP DFPT Γ-point phonons with their ground state (3 atoms, 6×6×6 k-mesh): 54 s on 16 vCPUs (Intel Xeon)"}, {"method": "HSE06+D3, of the electrons alone, at long wavelengths", "program": "our DFT code", "structure_from": "HSE06+D3", "calculation": "the dielectric response", "qualified_as": {"refractive index": "not at the measured wavelength"}, "values": {"refractive index": 1.75}, "vCPU_hours": 0.22, "longest_run": "Our DFT code, HSE06 DFPT permittivity and Born charges with their ground state (3 atoms, 4×4×4 k-mesh, 4×4×4 k-mesh for the field's response in a reduced basis, 3×3×3 k-mesh for the exact exchange in that response): 24 s on 16 vCPUs (Intel Xeon)"}, {"method": "HSE06, of the electrons alone, at long wavelengths", "program": "our DFT code", "structure_from": "HSE06", "calculation": "the dielectric response", "qualified_as": {"refractive index": "not at the measured wavelength"}, "values": {"refractive index": 1.74}, "vCPU_hours": 0.62, "longest_run": "Our DFT code, HSE06 DFPT Γ-point phonons with their ground state (3 atoms, 6×6×6 k-mesh): 76 s on 16 vCPUs (Intel Xeon)"}, {"method": "HSE06, on the structure from r²SCAN, of the electrons alone, at long wavelengths", "program": "our DFT code", "structure_from": "r²SCAN", "calculation": "the electrons' response", "qualified_as": {"refractive index": "not at the measured wavelength"}, "values": {"refractive index": 1.74}, "vCPU_hours": 0.093, "longest_run": "Our DFT code, HSE06 DFPT permittivity and Born charges with their ground state (3 atoms, 4×4×4 k-mesh, 4×4×4 k-mesh for the field's response in a reduced basis, 3×3×3 k-mesh for the exact exchange in that response): 19 s on 16 vCPUs (Intel Xeon)"}, {"method": "HSEsol, of the electrons alone, at long wavelengths", "program": "our DFT code", "structure_from": "HSEsol", "calculation": "the dielectric response", "qualified_as": {"refractive index": "not at the measured wavelength"}, "values": {"refractive index": 1.76}, "vCPU_hours": 0.23, "longest_run": "Our DFT code, HSEsol DFPT Γ-point phonons with their ground state (3 atoms, 6×6×6 k-mesh): 23 s on 16 vCPUs (Intel Xeon)"}, {"method": "PBE0, of the electrons alone, at long wavelengths", "program": "our DFT code", "structure_from": "PBE0", "calculation": "the dielectric response", "qualified_as": {"refractive index": "not at the measured wavelength"}, "values": {"refractive index": 1.73}, "vCPU_hours": 0.32, "longest_run": "Our DFT code, PBE0 DFPT Γ-point phonons with their ground state (3 atoms, 6×6×6 k-mesh): 53 s on 16 vCPUs (Intel Xeon)"}, {"method": "r²SCAN with independent particles and HSE06's gap, at 589 nm", "program": "our DFT code", "structure_from": "r²SCAN", "calculation": "an absorption spectrum", "qualified_as": {"refractive index": "not at the measured wavelength"}, "values": {"refractive index": 1.84}, "vCPU_hours": 0.04, "longest_run": "Our DFT code, r²SCAN single point with independent-particle optics (3 atoms, 7×7×7 k-mesh, 12 empty bands): 5 s on 4 vCPUs (Intel Xeon)", "time_is_shared_with": ["r²SCAN with independent particles and HSE06's gap, at long wavelengths"]}, {"method": "r²SCAN with independent particles and HSE06's gap, at long wavelengths", "program": "our DFT code", "structure_from": "r²SCAN", "calculation": "an absorption spectrum", "qualified_as": {"refractive index": "not at the measured wavelength"}, "values": {"refractive index": 1.8}, "vCPU_hours": 0.04, "longest_run": "Our DFT code, r²SCAN single point with independent-particle optics (3 atoms, 7×7×7 k-mesh, 12 empty bands): 5 s on 4 vCPUs (Intel Xeon)", "time_is_shared_with": ["r²SCAN with independent particles and HSE06's gap, at 589 nm"]}, {"method": "r²SCAN0, of the electrons alone, at long wavelengths", "program": "our DFT code", "structure_from": "r²SCAN0", "calculation": "the dielectric response", "qualified_as": {"refractive index": "not at the measured wavelength"}, "values": {"refractive index": 1.72}, "vCPU_hours": 0.52, "longest_run": "Our DFT code, r²SCAN0 DFPT Γ-point phonons with their ground state (3 atoms, 6×6×6 k-mesh): 95 s on 16 vCPUs (Intel Xeon)"}, {"method": "r²SCANh, of the electrons alone, at long wavelengths", "program": "our DFT code", "structure_from": "r²SCANh", "calculation": "the dielectric response", "qualified_as": {"refractive index": "not at the measured wavelength"}, "values": {"refractive index": 1.75}, "vCPU_hours": 0.14, "longest_run": "Our DFT code, r²SCANh DFPT Γ-point phonons with their ground state (3 atoms, 6×6×6 k-mesh): 22 s on 16 vCPUs (Intel Xeon)"}], "GW and the Bethe–Salpeter equation": [{"method": "r²SCAN with independent particles and G₀W₀'s gap, at 589 nm", "program": "our DFT code", "structure_from": "r²SCAN", "calculation": "an absorption spectrum", "qualified_as": {"refractive index": "not at the measured wavelength"}, "notes": ["A shift to G₀W₀'s gap, with no excitons to draw the absorption back down, tends to make the index and its dispersion too low, most where the gap is wide."], "values": {"refractive index": 1.75}, "vCPU_hours": 0.27, "longest_run": "Our DFT code, G₀W₀@r²SCAN quasiparticle energies with their ground state (3 atoms, 2×2×2 k-mesh, 1,750 bands, 600 eV screening cutoff): 2.7 min on 4 vCPUs (AMD EPYC)", "time_is_shared_with": ["r²SCAN with independent particles and G₀W₀'s gap, at long wavelengths"]}, {"method": "r²SCAN with independent particles and G₀W₀'s gap, at long wavelengths", "program": "our DFT code", "structure_from": "r²SCAN", "calculation": "an absorption spectrum", "qualified_as": {"refractive index": "not at the measured wavelength"}, "notes": ["A shift to G₀W₀'s gap, with no excitons to draw the absorption back down, tends to make the index and its dispersion too low, most where the gap is wide."], "values": {"refractive index": 1.73}, "vCPU_hours": 0.27, "longest_run": "Our DFT code, G₀W₀@r²SCAN quasiparticle energies with their ground state (3 atoms, 2×2×2 k-mesh, 1,750 bands, 600 eV screening cutoff): 2.7 min on 4 vCPUs (AMD EPYC)", "time_is_shared_with": ["r²SCAN with independent particles and G₀W₀'s gap, at 589 nm"]}]}}